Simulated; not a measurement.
{"formula": "Ti3SiC2", "space_group": "P6_3/mmc", "property": "stiffness", "units": {"bulk modulus": "GPa", "isotropic shear modulus": "GPa", "isotropic Young's modulus": "GPa", "hardness": "GPa"}, "notes": ["Crystals usually soften as they warm, so a modulus that is measured at room temperature tends to lie below the true one at 0 K.", "A hardness depends on the load, and on the sample's defects and grain size.", "The starting structure is a measured one from the Crystallography Open Database, with 12 atoms in the primitive cell.", "Each ground state has the lowest of a few collinear magnetic orders, which needn't be the real crystal's.", "A method without structure_from relaxed the crystal itself. Its time sums all of its runs on this crystal, with any search of magnetic orders. A method with structure_from starts from that ground state, whose runs its time leaves out, and so does one with relaxed_again_from, which then relaxes the crystal by its own method. Runs on elements and free atoms, which many crystals share, are mostly left out too. Machines differ, so like runs' times can differ severalfold. K-points are counted before symmetry."], "notes_on_several_methods": [{"methods": ["B3LYP", "PBE0", "r²SCAN0", "r²SCANh"], "note": "With unscreened exchange a metal's shear constants may be further off."}], "caution": "Some of these results are doubtful; see the notes after them.", "measured": [{"quantity": "bulk modulus", "value": 185.6, "conditions": "at room temperature, by resonant ultrasound spectroscopy, on a polycrystal", "source": "Ganguly, thesis, 2006"}, {"quantity": "isotropic shear modulus", "value": 143.8, "conditions": "at room temperature, by resonant ultrasound spectroscopy, on a polycrystal", "source": "Ganguly, thesis, 2006"}, {"quantity": "isotropic Young's modulus", "value": 343, "conditions": "at room temperature, by resonant ultrasound spectroscopy, on a polycrystal", "source": "Ganguly, thesis, 2006"}, {"quantity": "isotropic Poisson's ratio", "value": 0.192, "conditions": "at room temperature, by resonant ultrasound spectroscopy, on a polycrystal", "source": "Ganguly, thesis, 2006"}, {"quantity": "hardness", "value": 4, "conditions": "roughly, a Vickers hardness, the limit at high loads, by indentation, on a coarse-grained polycrystal", "source": "El‐Raghy et al., Journal of the American Ceramic Society, 1997"}], "calculated": {"learned potentials": [{"method": "PET-OMAD, Reuss's bound at 300 K, on a structure that the potential relaxed and DFT didn't", "program": "the learned potential PET-OMAD", "relaxed_again_from": "r²SCAN", "calculation": "quasi-harmonic phonons in a learned potential", "values": {"bulk modulus": 176}, "details": {"bulk modulus": "and 181.5 at 0 K without vibrations"}, "minus_measured": {"bulk modulus": -10}, "vCPU_hours": 0.21, "longest_run": "The learned potential PET-OMAD, relaxation, and quasi-harmonic phonons in supercells (12-atom unit cell): 3.0 min on 4 vCPUs (Intel Xeon)"}, {"method": "PET-OMat, Reuss's bound at 300 K, on a structure that the potential relaxed and DFT didn't", "program": "the learned potential PET-OMat", "relaxed_again_from": "r²SCAN", "calculation": "quasi-harmonic phonons in a learned potential", "values": {"bulk modulus": 176}, "details": {"bulk modulus": "and 182.7 at 0 K without vibrations"}, "minus_measured": {"bulk modulus": -10}, "vCPU_hours": 0.2, "longest_run": "The learned potential PET-OMat, relaxation, and quasi-harmonic phonons in supercells (12-atom unit cell): 2.8 min on 4 vCPUs (Intel Xeon)"}], "the local density approximation": [{"method": "LDA", "program": "our DFT code", "structure_from": "LDA", "calculation": "small strains", "values": {"bulk modulus": 207, "isotropic shear modulus": 155, "isotropic Young's modulus": 373, "isotropic Poisson's ratio": 0.201}, "minus_measured": {"bulk modulus": 21, "isotropic shear modulus": 11, "isotropic Young's modulus": 30, "isotropic Poisson's ratio": 0.009}, "vCPU_hours": 0.57, "longest_run": "Our DFT code, LDA relaxation in a fixed cell for the elastic constants (12 atoms, 1,936 k-points, 5 steps): 57 s on 16 vCPUs (AMD EPYC)"}], "GGAs": [{"method": "AM05", "program": "VASP 6.6.1", "structure_from": "AM05", "calculation": "small strains", "values": {"bulk modulus": 199, "isotropic shear modulus": 152, "isotropic Young's modulus": 363, "isotropic Poisson's ratio": 0.196}, "minus_measured": {"bulk modulus": 13, "isotropic shear modulus": 8, "isotropic Young's modulus": 20, "isotropic Poisson's ratio": 0.004}}, {"method": "BLYP", "program": "our DFT code", "structure_from": "BLYP", "calculation": "small strains", "values": {"bulk modulus": 166, "isotropic shear modulus": 122, "isotropic Young's modulus": 294, "isotropic Poisson's ratio": 0.204}, "minus_measured": {"bulk modulus": -20, "isotropic shear modulus": -22, "isotropic Young's modulus": -49, "isotropic Poisson's ratio": 0.012}, "vCPU_hours": 0.88, "longest_run": "Our DFT code, BLYP relaxation in a fixed cell for the elastic constants (12 atoms, 1,936 k-points, 6 steps): 84 s on 16 vCPUs (Intel Xeon)"}, {"method": "PBE", "program": "our DFT code", "structure_from": "PBE", "calculation": "small strains", "values": {"bulk modulus": 184, "isotropic shear modulus": 140, "isotropic Young's modulus": 334, "isotropic Poisson's ratio": 0.198}, "minus_measured": {"bulk modulus": -2, "isotropic shear modulus": -4, "isotropic Young's modulus": -9, "isotropic Poisson's ratio": 0.006}, "vCPU_hours": 1.0, "longest_run": "Our DFT code, PBE relaxation in a fixed cell for the elastic constants (12 atoms, 1,936 k-points, 5 steps): 2.0 min on 16 vCPUs (Intel Xeon)"}, {"method": "PBEsol", "program": "our DFT code", "structure_from": "PBEsol", "calculation": "small strains", "values": {"bulk modulus": 197, "isotropic shear modulus": 149, "isotropic Young's modulus": 358, "isotropic Poisson's ratio": 0.198}, "minus_measured": {"bulk modulus": 11, "isotropic shear modulus": 5, "isotropic Young's modulus": 15, "isotropic Poisson's ratio": 0.006}, "vCPU_hours": 0.54, "longest_run": "Our DFT code, PBEsol relaxation in a fixed cell for the elastic constants (12 atoms, 1,936 k-points, 5 steps): 66 s on 16 vCPUs (AMD EPYC)"}, {"method": "PBEsol, Reuss's bound at 300 K, on the crystal relaxed again in that", "program": "Our DFT code; the learned potential PET-OMAD; the learned potential PET-MAD; the learned potential PET-OMat", "relaxed_again_from": "r²SCAN", "calculation": "quasi-harmonic phonons", "notes": ["Learned potentials only chose its wavevectors and screened its stability."], "values": {"bulk modulus": 190}, "details": {"bulk modulus": "and 196.7 at 0 K without vibrations"}, "minus_measured": {"bulk modulus": 4}, "vCPU_hours": 7.6, "longest_run": "Our DFT code, PBEsol single point (48 atoms, 54 k-points): 46 s on 16 vCPUs (Intel Xeon)", "notes_on_the_results": {"notes": ["The crystal is stable throughout the zone in the learned potentials PET-OMAD and PET-OMat, on structures that the potentials relaxed and DFT didn't. But in the learned potential PET-MAD, which relaxes the structure in place of DFT, the crystal has an imaginary mode of 44i cm⁻¹ at rest or under a slight strain."]}}, {"method": "revPBE", "program": "our DFT code", "structure_from": "revPBE", "calculation": "small strains", "values": {"bulk modulus": 178, "isotropic shear modulus": 135, "isotropic Young's modulus": 324, "isotropic Poisson's ratio": 0.196}, "minus_measured": {"bulk modulus": -8, "isotropic shear modulus": -9, "isotropic Young's modulus": -19, "isotropic Poisson's ratio": 0.004}, "vCPU_hours": 0.52, "longest_run": "Our DFT code, revPBE relaxation in a fixed cell for the elastic constants (12 atoms, 1,936 k-points, 5 steps): 46 s on 16 vCPUs (AMD EPYC)"}, {"method": "RPBE", "program": "our DFT code", "structure_from": "RPBE", "calculation": "small strains", "values": {"bulk modulus": 175, "isotropic shear modulus": 134, "isotropic Young's modulus": 320, "isotropic Poisson's ratio": 0.196}, "minus_measured": {"bulk modulus": -11, "isotropic shear modulus": -10, "isotropic Young's modulus": -23, "isotropic Poisson's ratio": 0.004}, "vCPU_hours": 0.6, "longest_run": "Our DFT code, RPBE relaxation in a fixed cell for the elastic constants (12 atoms, 1,936 k-points, 6 steps): 67 s on 16 vCPUs (AMD EPYC)"}], "GGAs with dispersion forces": [{"method": "BEEF-vdW", "program": "VASP 6.6.1", "structure_from": "BEEF-vdW", "calculation": "small strains", "values": {"bulk modulus": 186, "isotropic shear modulus": 141, "isotropic Young's modulus": 338, "isotropic Poisson's ratio": 0.197}, "minus_measured": {"bulk modulus": 0, "isotropic shear modulus": -3, "isotropic Young's modulus": -5, "isotropic Poisson's ratio": 0.005}}, {"method": "optB86b-vdW", "program": "VASP 6.6.1", "structure_from": "optB86b-vdW", "calculation": "small strains", "values": {"bulk modulus": 191, "isotropic shear modulus": 144, "isotropic Young's modulus": 344, "isotropic Poisson's ratio": 0.199}, "minus_measured": {"bulk modulus": 5, "isotropic shear modulus": 0, "isotropic Young's modulus": 1, "isotropic Poisson's ratio": 0.007}}, {"method": "optB88-vdW", "program": "VASP 6.6.1", "structure_from": "optB88-vdW", "calculation": "small strains", "values": {"bulk modulus": 184, "isotropic shear modulus": 137, "isotropic Young's modulus": 330, "isotropic Poisson's ratio": 0.201}, "minus_measured": {"bulk modulus": -2, "isotropic shear modulus": -7, "isotropic Young's modulus": -13, "isotropic Poisson's ratio": 0.009}}, {"method": "PBE+D3", "program": "our DFT code", "structure_from": "PBE+D3", "calculation": "small strains", "values": {"bulk modulus": 199, "isotropic shear modulus": 153, "isotropic Young's modulus": 365, "isotropic Poisson's ratio": 0.195}, "minus_measured": {"bulk modulus": 13, "isotropic shear modulus": 9, "isotropic Young's modulus": 22, "isotropic Poisson's ratio": 0.003}, "vCPU_hours": 1.0, "longest_run": "Our DFT code, PBE+D3 relaxation in a fixed cell for the elastic constants (12 atoms, 1,936 k-points, 5 steps): 2.2 min on 16 vCPUs (Intel Xeon)"}, {"method": "rev-vdW-DF2", "program": "VASP 6.6.1", "structure_from": "rev-vdW-DF2", "calculation": "small strains", "values": {"bulk modulus": 189, "isotropic shear modulus": 143, "isotropic Young's modulus": 343, "isotropic Poisson's ratio": 0.198}, "minus_measured": {"bulk modulus": 3, "isotropic shear modulus": -1, "isotropic Young's modulus": 0, "isotropic Poisson's ratio": 0.006}}, {"method": "revPBE+D3", "program": "our DFT code", "structure_from": "revPBE+D3", "calculation": "small strains", "values": {"bulk modulus": 206, "isotropic shear modulus": 161, "isotropic Young's modulus": 383, "isotropic Poisson's ratio": 0.19}, "minus_measured": {"bulk modulus": 20, "isotropic shear modulus": 17, "isotropic Young's modulus": 40, "isotropic Poisson's ratio": -0.002}, "vCPU_hours": 0.76, "longest_run": "Our DFT code, revPBE+D3 relaxation in a fixed cell for the elastic constants (12 atoms, 1,936 k-points, 5 steps): 62 s on 16 vCPUs (Intel Xeon)"}, {"method": "rVV10", "program": "VASP 6.6.1", "structure_from": "rVV10", "calculation": "small strains", "values": {"bulk modulus": 179, "isotropic shear modulus": 135, "isotropic Young's modulus": 324, "isotropic Poisson's ratio": 0.198}, "minus_measured": {"bulk modulus": -7, "isotropic shear modulus": -9, "isotropic Young's modulus": -19, "isotropic Poisson's ratio": 0.006}}, {"method": "vdW-DF-cx", "program": "VASP 6.6.1", "structure_from": "vdW-DF-cx", "calculation": "small strains", "values": {"bulk modulus": 194, "isotropic shear modulus": 147, "isotropic Young's modulus": 352, "isotropic Poisson's ratio": 0.198}, "minus_measured": {"bulk modulus": 8, "isotropic shear modulus": 3, "isotropic Young's modulus": 9, "isotropic Poisson's ratio": 0.006}}, {"method": "vdW-DF2", "program": "VASP 6.6.1", "structure_from": "vdW-DF2", "calculation": "small strains", "values": {"bulk modulus": 159, "isotropic shear modulus": 118, "isotropic Young's modulus": 285, "isotropic Poisson's ratio": 0.201}, "minus_measured": {"bulk modulus": -27, "isotropic shear modulus": -26, "isotropic Young's modulus": -58, "isotropic Poisson's ratio": 0.009}}, {"method": "vdW-DF3-opt2", "program": "VASP 6.6.1", "structure_from": "vdW-DF3-opt2", "calculation": "small strains", "values": {"bulk modulus": 191, "isotropic shear modulus": 144, "isotropic Young's modulus": 346, "isotropic Poisson's ratio": 0.199}, "minus_measured": {"bulk modulus": 5, "isotropic shear modulus": 0, "isotropic Young's modulus": 3, "isotropic Poisson's ratio": 0.007}}], "meta-GGAs": [{"method": "LAK", "program": "VASP 6.6.1", "structure_from": "LAK", "calculation": "small strains", "values": {"bulk modulus": 196, "isotropic shear modulus": 151, "isotropic Young's modulus": 360, "isotropic Poisson's ratio": 0.194}, "minus_measured": {"bulk modulus": 10, "isotropic shear modulus": 7, "isotropic Young's modulus": 17, "isotropic Poisson's ratio": 0.002}}, {"method": "MS2", "program": "VASP 6.6.1", "structure_from": "MS2", "calculation": "small strains", "values": {"bulk modulus": 197, "isotropic shear modulus": 152, "isotropic Young's modulus": 363, "isotropic Poisson's ratio": 0.193}, "minus_measured": {"bulk modulus": 11, "isotropic shear modulus": 8, "isotropic Young's modulus": 20, "isotropic Poisson's ratio": 0.001}}, {"method": "OFR2", "program": "VASP 6.6.1", "structure_from": "OFR2", "calculation": "small strains", "values": {"bulk modulus": 193, "isotropic shear modulus": 144, "isotropic Young's modulus": 345, "isotropic Poisson's ratio": 0.202}, "minus_measured": {"bulk modulus": 7, "isotropic shear modulus": 0, "isotropic Young's modulus": 2, "isotropic Poisson's ratio": 0.01}}, {"method": "revTPSS", "program": "VASP 6.6.1", "structure_from": "revTPSS", "calculation": "small strains", "values": {"bulk modulus": 194, "isotropic shear modulus": 151, "isotropic Young's modulus": 359, "isotropic Poisson's ratio": 0.192}, "minus_measured": {"bulk modulus": 8, "isotropic shear modulus": 7, "isotropic Young's modulus": 16, "isotropic Poisson's ratio": 0.0}}, {"method": "r²SCAN", "program": "our DFT code", "structure_from": "r²SCAN", "calculation": "small strains", "values": {"bulk modulus": 194, "isotropic shear modulus": 148, "isotropic Young's modulus": 354, "isotropic Poisson's ratio": 0.195}, "minus_measured": {"bulk modulus": 8, "isotropic shear modulus": 4, "isotropic Young's modulus": 11, "isotropic Poisson's ratio": 0.003}, "vCPU_hours": 1.4, "longest_run": "Our DFT code, r²SCAN relaxation in a fixed cell for the elastic constants (12 atoms, 1,936 k-points, 5 steps): 3.2 min on 16 vCPUs (Intel Xeon)"}, {"method": "r²SCAN", "program": "VASP 6.6.1", "structure_from": "r²SCAN", "calculation": "small strains", "values": {"bulk modulus": 193, "isotropic shear modulus": 148, "isotropic Young's modulus": 353, "isotropic Poisson's ratio": 0.195}, "minus_measured": {"bulk modulus": 7, "isotropic shear modulus": 4, "isotropic Young's modulus": 10, "isotropic Poisson's ratio": 0.003}}, {"method": "r²SCAN+D3", "program": "our DFT code", "structure_from": "r²SCAN+D3", "calculation": "small strains", "values": {"bulk modulus": 200, "isotropic shear modulus": 154, "isotropic Young's modulus": 369, "isotropic Poisson's ratio": 0.194}, "minus_measured": {"bulk modulus": 14, "isotropic shear modulus": 10, "isotropic Young's modulus": 26, "isotropic Poisson's ratio": 0.002}, "vCPU_hours": 1.4, "longest_run": "Our DFT code, r²SCAN+D3 relaxation in a fixed cell for the elastic constants (12 atoms, 1,936 k-points, 5 steps): 2.8 min on 16 vCPUs (Intel Xeon)"}, {"method": "r²SCAN+D4", "program": "our DFT code", "structure_from": "r²SCAN+D4", "calculation": "small strains", "values": {"bulk modulus": 197, "isotropic shear modulus": 151, "isotropic Young's modulus": 361, "isotropic Poisson's ratio": 0.194}, "minus_measured": {"bulk modulus": 11, "isotropic shear modulus": 7, "isotropic Young's modulus": 18, "isotropic Poisson's ratio": 0.002}, "vCPU_hours": 1.0, "longest_run": "Our DFT code, r²SCAN+D4 relaxation in a fixed cell for the elastic constants (12 atoms, 1,936 k-points, 5 steps): 70 s on 16 vCPUs (AMD EPYC)"}, {"method": "r²SCAN+rVV10", "program": "our DFT code", "structure_from": "r²SCAN+rVV10", "calculation": "small strains", "values": {"bulk modulus": 197, "isotropic shear modulus": 151, "isotropic Young's modulus": 360, "isotropic Poisson's ratio": 0.195}, "minus_measured": {"bulk modulus": 11, "isotropic shear modulus": 7, "isotropic Young's modulus": 17, "isotropic Poisson's ratio": 0.003}, "vCPU_hours": 1.5, "longest_run": "Our DFT code, r²SCAN+rVV10 relaxation in a fixed cell for the elastic constants (12 atoms, 1,936 k-points, 5 steps): 2.0 min on 16 vCPUs (AMD EPYC)"}, {"method": "r²SCAN, Reuss's bound at 300 K", "program": "Our DFT code; the learned potential PET-OMAD; the learned potential PET-MAD; the learned potential PET-OMat", "structure_from": "r²SCAN", "calculation": "quasi-harmonic phonons", "notes": ["Learned potentials only chose its wavevectors and screened its stability."], "values": {"bulk modulus": 186}, "details": {"bulk modulus": "and 192.9 at 0 K without vibrations"}, "minus_measured": {"bulk modulus": 0}, "vCPU_hours": 17, "longest_run": "Our DFT code, r²SCAN single point (48 atoms, 54 k-points): 1.7 min on 16 vCPUs (Intel Xeon)", "notes_on_the_results": {"notes": ["The crystal is stable throughout the zone in the learned potentials PET-OMAD and PET-OMat, on structures that the potentials relaxed and DFT didn't. But in the learned potential PET-MAD, which relaxes the structure in place of DFT, the crystal has an imaginary mode of 44i cm⁻¹ at rest or under a slight strain."]}}, {"method": "SCAN", "program": "VASP 6.6.1", "structure_from": "SCAN", "calculation": "small strains", "values": {"bulk modulus": 197, "isotropic shear modulus": 150, "isotropic Young's modulus": 359, "isotropic Poisson's ratio": 0.196}, "minus_measured": {"bulk modulus": 11, "isotropic shear modulus": 6, "isotropic Young's modulus": 16, "isotropic Poisson's ratio": 0.004}}], "hybrid functionals": [{"method": "B3LYP", "program": "our DFT code", "structure_from": "B3LYP", "calculation": "small strains in a hybrid", "notes": ["Our DFT code strained the relaxed crystal in B3LYP. Its stresses are corrected for a coarse k-mesh by runs of r²SCAN."], "caution": "Some of these results are doubtful; see the notes after them.", "values": {"bulk modulus": 188, "isotropic shear modulus": 140, "isotropic Young's modulus": 337, "isotropic Poisson's ratio": 0.2}, "minus_measured": {"bulk modulus": 2, "isotropic shear modulus": -4, "isotropic Young's modulus": -6, "isotropic Poisson's ratio": 0.008}, "vCPU_hours": 5.4, "longest_run": "Our DFT code, B3LYP relaxation in a fixed cell for the elastic constants (12 atoms, 128 k-points, 5 steps): 4.9 min on 16 vCPUs (Intel Xeon)", "notes_on_the_results": {"notes": ["With 162 k-points on the coarse mesh in place of 128, the bulk and shear moduli are 188 and 144 GPa, and single strains' stiffnesses move by up to 6%."]}}, {"method": "HSE06", "program": "our DFT code", "structure_from": "HSE06", "calculation": "small strains in HSE06", "notes": ["Our DFT code strained the relaxed crystal in HSE06. Its stresses are corrected for a coarse k-mesh by runs of r²SCAN."], "caution": "Some of these results are doubtful; see the notes after them.", "values": {"bulk modulus": 205, "isotropic shear modulus": 159, "isotropic Young's modulus": 379, "isotropic Poisson's ratio": 0.192}, "minus_measured": {"bulk modulus": 19, "isotropic shear modulus": 15, "isotropic Young's modulus": 36, "isotropic Poisson's ratio": 0.0}, "vCPU_hours": 5.0, "longest_run": "Our DFT code, HSE06 relaxation in a fixed cell for the elastic constants (12 atoms, 128 k-points, 5 steps): 2.7 min on 16 vCPUs (AMD EPYC)", "notes_on_the_results": {"notes": ["With 162 k-points on the coarse mesh in place of 128, the bulk and shear moduli are 205 and 160 GPa, and single strains' stiffnesses move by up to 2%."]}}, {"method": "HSE06+D3", "program": "our DFT code", "structure_from": "HSE06+D3", "calculation": "small strains in HSE06", "notes": ["Our DFT code strained the relaxed crystal in HSE06+D3. Its stresses are corrected for a coarse k-mesh by runs of r²SCAN+rVV10."], "caution": "Some of these results are doubtful; see the notes after them.", "values": {"bulk modulus": 225, "isotropic shear modulus": 178, "isotropic Young's modulus": 422, "isotropic Poisson's ratio": 0.187}, "minus_measured": {"bulk modulus": 39, "isotropic shear modulus": 34, "isotropic Young's modulus": 79, "isotropic Poisson's ratio": -0.005}, "vCPU_hours": 5.0, "longest_run": "Our DFT code, HSE06+D3 relaxation in a fixed cell for the elastic constants (12 atoms, 128 k-points, 5 steps): 3.8 min on 16 vCPUs (AMD EPYC)", "notes_on_the_results": {"notes": ["With 162 k-points on the coarse mesh in place of 128, the bulk and shear moduli are 225 and 179 GPa, and single strains' stiffnesses move by up to 2%."]}}, {"method": "HSEsol", "program": "our DFT code", "structure_from": "HSEsol", "calculation": "small strains in a hybrid", "notes": ["Our DFT code strained the relaxed crystal in HSEsol. Its stresses are corrected for a coarse k-mesh by runs of r²SCAN."], "caution": "Some of these results are doubtful; see the notes after them.", "values": {"bulk modulus": 214, "isotropic shear modulus": 166, "isotropic Young's modulus": 396, "isotropic Poisson's ratio": 0.192}, "minus_measured": {"bulk modulus": 28, "isotropic shear modulus": 22, "isotropic Young's modulus": 53, "isotropic Poisson's ratio": 0.0}, "vCPU_hours": 6.2, "longest_run": "Our DFT code, HSEsol relaxation in a fixed cell for the elastic constants (12 atoms, 128 k-points, 5 steps): 5.4 min on 16 vCPUs (Intel Xeon)", "notes_on_the_results": {"notes": ["With 162 k-points on the coarse mesh in place of 128, the bulk and shear moduli are 214 and 167 GPa, and single strains' stiffnesses move by up to 2%."]}}, {"method": "PBE0", "program": "our DFT code", "structure_from": "PBE0", "calculation": "small strains in a hybrid", "notes": ["Our DFT code strained the relaxed crystal in PBE0. Its stresses are corrected for a coarse k-mesh by runs of r²SCAN."], "caution": "Some of these results are doubtful; see the notes after them.", "values": {"bulk modulus": 208, "isotropic shear modulus": 162, "isotropic Young's modulus": 385, "isotropic Poisson's ratio": 0.191}, "minus_measured": {"bulk modulus": 22, "isotropic shear modulus": 18, "isotropic Young's modulus": 42, "isotropic Poisson's ratio": -0.001}, "vCPU_hours": 5.1, "longest_run": "Our DFT code, PBE0 relaxation in a fixed cell for the elastic constants (12 atoms, 128 k-points, 5 steps): 4.3 min on 16 vCPUs (Intel Xeon)", "notes_on_the_results": {"notes": ["With 162 k-points on the coarse mesh in place of 128, the bulk and shear moduli are 208 and 167 GPa, and single strains' stiffnesses move by up to 6%."]}}, {"method": "r²SCAN0", "program": "our DFT code", "structure_from": "r²SCAN0", "calculation": "small strains in a hybrid", "magnetic_order_of_its_ground_state": "ferromagnetic, too faint to trust", "caution": "Some of these results are doubtful; see the notes after them.", "values": {"bulk modulus": 212, "isotropic shear modulus": 165, "isotropic Young's modulus": 394, "isotropic Poisson's ratio": 0.191}, "minus_measured": {"bulk modulus": 26, "isotropic shear modulus": 21, "isotropic Young's modulus": 51, "isotropic Poisson's ratio": -0.001}, "vCPU_hours": 18, "longest_run": "Our DFT code, r²SCAN0 relaxation in a fixed cell for the elastic constants (12 atoms, 98 k-points, spin-polarised, 5 steps): 8.5 min on 16 vCPUs (AMD EPYC)", "notes_on_the_results": {"notes": ["Our DFT code strained the relaxed crystal in r²SCAN0. Its largest moment is 0.11 μB. Its stresses are corrected for a coarse k-mesh by runs of r²SCAN.", "With 128 k-points on the coarse mesh in place of 98, the bulk and shear moduli are 211 and 165 GPa, and single strains' stiffnesses move by up to 9%."]}}, {"method": "r²SCANh", "program": "our DFT code", "structure_from": "r²SCANh", "calculation": "small strains in a hybrid", "notes": ["Our DFT code strained the relaxed crystal in r²SCANh. Its stresses are corrected for a coarse k-mesh by runs of r²SCAN."], "caution": "Some of these results are doubtful; see the notes after them.", "values": {"bulk modulus": 201, "isotropic shear modulus": 155, "isotropic Young's modulus": 371, "isotropic Poisson's ratio": 0.193}, "minus_measured": {"bulk modulus": 15, "isotropic shear modulus": 11, "isotropic Young's modulus": 28, "isotropic Poisson's ratio": 0.001}, "vCPU_hours": 5.3, "longest_run": "Our DFT code, r²SCANh relaxation in a fixed cell for the elastic constants (12 atoms, 128 k-points, 5 steps): 4.8 min on 16 vCPUs (Intel Xeon)", "notes_on_the_results": {"notes": ["With 162 k-points on the coarse mesh in place of 128, the bulk and shear moduli are 201 and 157 GPa, and single strains' stiffnesses move by up to 3%."]}}], "the RPA": [{"method": "RPA", "program": "VASP 6.6.1; our DFT code", "structure_from": "r²SCAN", "calculation": "the RPA on the bulk modulus", "uncertainty_of_the_calculation": {"bulk modulus": 14}, "values": {"bulk modulus": 188}, "minus_measured": {"bulk modulus": 2}}]}, "without_a_value": [{"methods": ["AFQMC on the volume, on r²SCAN in our DFT code"], "why": "Our set-up doesn't run it: As it's set up here, AFQMC walks closed shells at one k-point, so it takes only an insulator without moments, and this crystal isn't one."}, {"methods": ["quasi-harmonic phonons in a learned potential (potential: PET-MAD), on r²SCAN in our DFT code"], "why": "It ran, and gave no value of this that we count. Its report says: Thermal expansion, quasi-harmonic to first order, in the learned potential PET-MAD, which learned r²SCAN: not settled, since on a structure that the potential relaxed and DFT didn't, the crystal's phonons, averaged over its pulls and pushes, have an imaginary mode of 44i cm⁻¹ at q = (0.34, 0.32, 0.12), which has 97% of its kinetic energy on Si. It may be unstable, or turn so under a slight strain, but a potential can also invent such a mode."}], "notes_on_the_results": {"notes_on_several_methods": [{"methods": ["B3LYP", "HSE06", "HSE06+D3", "HSEsol", "PBE0", "r²SCAN0", "r²SCANh"], "note": "r²SCAN has next to no gap there, so that correction is rough."}]}}